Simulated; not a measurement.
{"formula": "HgCr2Se4", "space_group": "Fd-3m", "property": "stiffness", "units": {"bulk modulus": "GPa"}, "notes": ["Crystals usually soften as they warm, so a modulus that is measured at room temperature tends to lie below the true one at 0 K.", "The starting structure is a calculated one from the Materials Project, with 14 atoms in the primitive cell.", "Each ground state has the lowest of a few collinear magnetic orders, which needn't be the real crystal's.", "A method without structure_from relaxed the crystal itself. Its time sums all of its runs on this crystal, with any search of magnetic orders. A method with structure_from starts from that ground state, whose runs its time leaves out, and so does one with relaxed_again_from, which then relaxes the crystal by its own method. Runs on elements and free atoms, which many crystals share, are mostly left out too. Machines differ, so like runs' times can differ severalfold. K-points are counted before symmetry."], "measured": [{"quantity": "bulk modulus", "value": 77.7, "conditions": "with its pressure derivative fixed at 4, by compression in helium", "source": "quoted by Efthimiopoulos et al., Physical Review B, 2016"}], "calculated": {"hybrid functionals": [{"method": "B3LYP", "program": "dft", "structure_from": "B3LYP", "calculation": "small strains in a hybrid", "magnetic_order_of_its_ground_state": "ferromagnetic", "caution": "Some of these results are doubtful; see the notes after them.", "values": {"bulk modulus": 63.5}, "minus_measured": {"bulk modulus": -14.2}, "vCPU_hours": 4.2, "longest_run": "B3LYP relaxation in a fixed cell for the elastic constants (14 atoms, 4×4×4 k-mesh, spin-polarised, 3 steps): 4.0 min on 32 vCPUs (Intel Xeon)", "notes_on_the_results": {"notes": ["The DFT code strained the relaxed crystal in B3LYP. Its stresses aren't corrected for its coarse k-mesh, since r²SCAN may not hold this insulator's state."]}}, {"method": "HSE06", "program": "dft", "structure_from": "HSE06", "calculation": "small strains in HSE06", "magnetic_order_of_its_ground_state": "ferromagnetic", "notes": ["Those differ slightly, which adds to the error of any difference between the runs, and can by itself fail a check."], "caution": "Some of these results are doubtful; see the notes after them.", "values": {"bulk modulus": 72.5}, "minus_measured": {"bulk modulus": -5.2}, "vCPU_hours": 5.5, "longest_run": "r²SCAN relaxation in a fixed cell for the elastic constants (14 atoms, 8×8×8 k-mesh, spin-polarised, 4 steps): 6.6 min on 16 vCPUs (Intel Xeon)", "notes_on_the_results": {"notes": ["The DFT code strained the relaxed crystal in HSE06. Its largest moment is 3.03 μB. Its stresses are corrected for a coarse k-mesh by runs of r²SCAN.", "r²SCAN has next to no gap there, so that correction is rough.", "With 27 k-points on the coarse mesh in place of 16, the bulk and shear moduli are 72.5 and 29.8 GPa, and single strains' stiffnesses move by up to 1%."]}}, {"method": "HSE06+D3", "program": "dft", "structure_from": "HSE06+D3", "calculation": "small strains in HSE06", "magnetic_order_of_its_ground_state": "ferromagnetic", "notes": ["Those differ slightly, which adds to the error of any difference between the runs, and can by itself fail a check."], "caution": "Some of these results are doubtful; see the notes after them.", "values": {"bulk modulus": 83.2}, "minus_measured": {"bulk modulus": 5.5}, "vCPU_hours": 7.6, "longest_run": "r²SCAN+rVV10 relaxation in a fixed cell for the elastic constants (14 atoms, 8×8×8 k-mesh, spin-polarised, 5 steps): 9.6 min on 16 vCPUs (Intel Xeon)", "notes_on_the_results": {"notes": ["The DFT code strained the relaxed crystal in HSE06+D3. Its largest moment is 2.97 μB. Its stresses are corrected for a coarse k-mesh by runs of r²SCAN+rVV10.", "r²SCAN has next to no gap there, so that correction is rough.", "With 27 k-points on the coarse mesh in place of 16, the bulk and shear moduli are 83.3 and 28.8 GPa, and single strains' stiffnesses move by up to 1%.", "D3's coefficients change steeply with this crystal's size, which may have given it a false cell, energy, modulus or magnetic order."]}}, {"method": "HSEsol", "program": "dft", "structure_from": "HSEsol", "calculation": "small strains in a hybrid", "magnetic_order_of_its_ground_state": "ferromagnetic", "notes": ["Those differ slightly, which adds to the error of any difference between the runs, and can by itself fail a check."], "caution": "Some of these results are doubtful; see the notes after them.", "values": {"bulk modulus": 79.7}, "minus_measured": {"bulk modulus": 2.0}, "vCPU_hours": 9.8, "longest_run": "r²SCAN relaxation in a fixed cell for the elastic constants (14 atoms, 8×8×8 k-mesh, spin-polarised, 5 steps): 7.5 min on 16 vCPUs (Intel Xeon)", "notes_on_the_results": {"notes": ["The DFT code strained the relaxed crystal in HSEsol. Its largest moment is 2.99 μB. Its stresses are corrected for a coarse k-mesh by runs of r²SCAN.", "r²SCAN has next to no gap there, so that correction is rough.", "With 27 k-points on the coarse mesh in place of 16, the bulk and shear moduli are 79.8 and 30.5 GPa, and single strains' stiffnesses move by up to 1%."]}}, {"method": "PBE0", "program": "dft", "structure_from": "PBE0", "calculation": "small strains in a hybrid", "magnetic_order_of_its_ground_state": "ferromagnetic", "notes": ["The DFT code strained the relaxed crystal in PBE0. Its stresses aren't corrected for its coarse k-mesh, since r²SCAN may not hold this insulator's state."], "values": {"bulk modulus": 73.2}, "minus_measured": {"bulk modulus": -4.5}, "vCPU_hours": 3.7, "longest_run": "PBE0 relaxation in a fixed cell for the elastic constants (14 atoms, 4×4×4 k-mesh, spin-polarised, 3 steps): 3.8 min on 32 vCPUs (Intel Xeon)"}, {"method": "r²SCAN0", "program": "dft", "structure_from": "r²SCAN0", "calculation": "small strains in a hybrid", "magnetic_order_of_its_ground_state": "ferromagnetic", "caution": "Some of these results are doubtful; see the notes after them.", "values": {"bulk modulus": 77.2}, "minus_measured": {"bulk modulus": -0.5}, "vCPU_hours": 4.5, "longest_run": "r²SCAN0 relaxation in a fixed cell for the elastic constants (14 atoms, 4×4×4 k-mesh, spin-polarised, 3 steps): 4.7 min on 32 vCPUs (Intel Xeon)", "notes_on_the_results": {"notes": ["The DFT code strained the relaxed crystal in r²SCAN0. Its stresses aren't corrected for its coarse k-mesh, since r²SCAN may not hold this insulator's state."]}}, {"method": "r²SCANh", "program": "dft", "structure_from": "r²SCANh", "calculation": "small strains in a hybrid", "magnetic_order_of_its_ground_state": "ferromagnetic", "notes": ["The DFT code strained the relaxed crystal in r²SCANh. Its stresses aren't corrected for its coarse k-mesh, since r²SCAN may not hold this insulator's state."], "values": {"bulk modulus": 74.3}, "minus_measured": {"bulk modulus": -3.4}, "vCPU_hours": 2.0, "longest_run": "r²SCANh relaxation in a fixed cell for the elastic constants (14 atoms, 4×4×4 k-mesh, spin-polarised, 4 steps): 1.9 min on 32 vCPUs (Intel Xeon)"}]}}